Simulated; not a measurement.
{"formula": "NdB4", "space_group": "P4/mbm", "property": "formation and cohesive energy", "units": {"formation energy": "eV per atom", "cohesive energy": "eV per atom"}, "notes": ["A measured enthalpy of formation is usually for about 298 K, and from the elements in their standard states. It includes zero-point motion and the heat that the compound and its elements take up from 0 K, which a calculated formation energy leaves out.", "The measured volume is a single paper's, mostly at room temperature, and other papers' can differ from it by 1 or 2%.", "The starting structure is a measured one from the Crystallography Open Database, with 20 atoms in the primitive cell.", "Our PAW files hold the 4f electrons of Nd in the core, as those of a trivalent ion, so its 4f moments and levels are left out unless a method treats that shell by name.", "A method without structure_from relaxed the crystal itself. Its time sums all of its runs on this crystal, with any search of magnetic orders. A method with structure_from starts from that ground state, whose runs its time leaves out, and so does one with relaxed_again_from, which then relaxes the crystal by its own method. Runs on elements and free atoms, which many crystals share, are mostly left out too. Machines differ, so like runs' times can differ severalfold. K-points are counted before symmetry."], "measured": [{"quantity": "enthalpy of formation", "value": -0.552, "conditions": "give or take 0.016, at 298 K, taken here to be of the form with space group P4/mbm", "source": "quoted by Hanindriyo et al., arXiv:1811.06744, 2018"}, {"quantity": "cohesive energy", "value": 5.92, "conditions": "as an enthalpy, which we made from the first enthalpy of formation above and the elements' measured enthalpies of atomisation at 298 K", "source": "for the elements, Li, A Compendium of Geochemistry, 2000, Table I-2, mostly from the NBS tables of 1982; Cox et al., CODATA Key Values for Thermodynamics, 1989", "remark": "Vibrations, and the free atoms' spin–orbit coupling, usually put such a value below the cohesive energy that is calculated without them, most of all with light or with heavy elements."}], "calculated": {"learned potentials": [{"method": "MACE-MPA-0 (a learned potential that was trained on PBE), at its own relaxed structure and not DFT's", "program": "UPET 0.3.1; MACE 0.3.16; ASE 3.30", "values": {"formation energy": -0.577}, "minus_measured": {"formation energy": -0.025}, "vCPU_hours": 0.17, "longest_run": "The learned potentials MACE-MPA-0, PET-MAD, PET-OMat and PET-OMATPES, relaxation in each (12 atoms): 28 s on 4 vCPUs (AMD EPYC)", "time_is_shared_with": ["PET-OMat"]}, {"method": "PET-OMat (a learned potential that was trained on PBE), at its own relaxed structure and not DFT's", "program": "UPET 0.3.1; MACE 0.3.16; ASE 3.30", "values": {"formation energy": -0.552}, "minus_measured": {"formation energy": 0.0}, "vCPU_hours": 0.17, "longest_run": "The learned potentials MACE-MPA-0, PET-MAD, PET-OMat and PET-OMATPES, relaxation in each (12 atoms): 28 s on 4 vCPUs (AMD EPYC)", "time_is_shared_with": ["MACE-MPA-0"]}], "the local density approximation": [{"method": "LDA", "program": "our DFT code", "notes": ["Its PAW files were made for PBE, and in tests two programs' LDA formation energies typically differed by 0.01 eV per atom, and by 0.02 in oxides."], "values": {"formation energy": -0.588}, "minus_measured": {"formation energy": -0.036}, "volume_above_measured_percent": -2.1, "vCPU_hours": 0.099, "longest_run": "Our DFT code, LDA relaxation (20 atoms, 180 k-points, 8 steps): 10 s on 16 vCPUs (AMD EPYC)"}], "GGAs": [{"method": "AM05", "program": "VASP 6.6.1", "values": {"formation energy": -0.584}, "minus_measured": {"formation energy": -0.032}, "volume_above_measured_percent": -0.2}, {"method": "BLYP", "program": "our DFT code", "values": {"formation energy": -0.521}, "minus_measured": {"formation energy": 0.031}, "volume_above_measured_percent": 5.0, "vCPU_hours": 0.14, "longest_run": "Our DFT code, BLYP relaxation (20 atoms, 180 k-points, 7 steps): 18 s on 16 vCPUs (Intel Xeon)"}, {"method": "PBE", "program": "VASP 6.6.1", "values": {"formation energy": -0.564}, "minus_measured": {"formation energy": -0.012}, "volume_above_measured_percent": 2.0}, {"method": "PBE", "program": "our DFT code", "values": {"formation energy": -0.558}, "minus_measured": {"formation energy": -0.006}, "volume_above_measured_percent": 2.2, "vCPU_hours": 0.089, "longest_run": "Our DFT code, PBE single point (20 atoms, 48 k-points, spin-polarised): 8 s on 4 vCPUs (AMD EPYC)"}, {"method": "PBEsol", "program": "our DFT code", "values": {"formation energy": -0.585}, "minus_measured": {"formation energy": -0.033}, "volume_above_measured_percent": 0.1, "vCPU_hours": 0.14, "longest_run": "Our DFT code, PBEsol relaxation (20 atoms, 180 k-points, 6 steps): 18 s on 16 vCPUs (Intel Xeon)"}, {"method": "PBEsol", "program": "VASP 6.6.1", "values": {"formation energy": -0.592}, "minus_measured": {"formation energy": -0.04}, "volume_above_measured_percent": 0.0}, {"method": "revPBE", "program": "our DFT code", "values": {"formation energy": -0.55}, "minus_measured": {"formation energy": 0.002}, "volume_above_measured_percent": 3.6, "vCPU_hours": 0.093, "longest_run": "Our DFT code, revPBE relaxation (20 atoms, 180 k-points, 7 steps): 9 s on 16 vCPUs (AMD EPYC)"}, {"method": "RPBE", "program": "our DFT code", "values": {"formation energy": -0.546}, "minus_measured": {"formation energy": 0.006}, "volume_above_measured_percent": 4.1, "vCPU_hours": 0.098, "longest_run": "Our DFT code, RPBE relaxation (20 atoms, 180 k-points, 7 steps): 9 s on 16 vCPUs (AMD EPYC)"}], "GGAs with dispersion forces": [{"method": "BEEF-vdW", "program": "VASP 6.6.1", "values": {"formation energy": -0.566}, "minus_measured": {"formation energy": -0.014}, "volume_above_measured_percent": 2.2}, {"method": "optB86b-vdW", "program": "VASP 6.6.1", "values": {"formation energy": -0.599}, "minus_measured": {"formation energy": -0.047}, "volume_above_measured_percent": 1.6}, {"method": "optB88-vdW", "program": "VASP 6.6.1", "values": {"formation energy": -0.587}, "minus_measured": {"formation energy": -0.035}, "volume_above_measured_percent": 2.3}, {"method": "PBE+D3", "program": "our DFT code", "values": {"formation energy": -0.596}, "minus_measured": {"formation energy": -0.044}, "volume_above_measured_percent": -0.2, "vCPU_hours": 0.089, "longest_run": "Our DFT code, PBE+D3 relaxation (20 atoms, 180 k-points, 6 steps): 8 s on 16 vCPUs (AMD EPYC)"}, {"method": "rev-vdW-DF2", "program": "VASP 6.6.1", "values": {"formation energy": -0.593}, "minus_measured": {"formation energy": -0.041}, "volume_above_measured_percent": 1.3}, {"method": "revPBE+D3", "program": "our DFT code", "values": {"formation energy": -0.614}, "minus_measured": {"formation energy": -0.062}, "volume_above_measured_percent": -0.9, "vCPU_hours": 0.088, "longest_run": "Our DFT code, revPBE+D3 relaxation (20 atoms, 180 k-points, 6 steps): 8 s on 16 vCPUs (AMD EPYC)"}, {"method": "rVV10", "program": "VASP 6.6.1", "values": {"formation energy": -0.531}, "minus_measured": {"formation energy": 0.021}, "volume_above_measured_percent": 3.1}, {"method": "vdW-DF-cx", "program": "VASP 6.6.1", "values": {"formation energy": -0.61}, "minus_measured": {"formation energy": -0.058}, "volume_above_measured_percent": 1.3}, {"method": "vdW-DF2", "program": "VASP 6.6.1", "values": {"formation energy": -0.501}, "minus_measured": {"formation energy": 0.051}, "volume_above_measured_percent": 5.8}, {"method": "vdW-DF3-opt2", "program": "VASP 6.6.1", "values": {"formation energy": -0.595}, "minus_measured": {"formation energy": -0.043}, "volume_above_measured_percent": 1.0}, {"method": "BEEF-vdW, with its ensemble's spread", "program": "VASP 6.6.1", "relaxed_again_from": "r²SCAN", "uncertainty_of_the_calculation": {"formation energy": 0.06}, "values": {"formation energy": -0.566}, "minus_measured": {"formation energy": -0.014}}], "meta-GGAs": [{"method": "LAK", "program": "VASP 6.6.1", "values": {"formation energy": -0.582}, "minus_measured": {"formation energy": -0.03}, "volume_above_measured_percent": 3.5}, {"method": "MS2", "program": "VASP 6.6.1", "values": {"formation energy": -0.584}, "minus_measured": {"formation energy": -0.032}, "volume_above_measured_percent": 0.0}, {"method": "revTPSS", "program": "VASP 6.6.1", "notes": ["In our tests this functional took one or more elements, which it isn't run on, to energies that seem too low by over 0.1 eV per atom. A compound could do the same."], "values": {"formation energy": -0.617}, "minus_measured": {"formation energy": -0.065}, "volume_above_measured_percent": 0.4}, {"method": "r²SCAN", "program": "our DFT code", "values": {"formation energy": -0.63}, "minus_measured": {"formation energy": -0.078}, "volume_above_measured_percent": 2.2, "vCPU_hours": 0.15, "longest_run": "Our DFT code, r²SCAN single point (20 atoms, 48 k-points, spin-polarised): 12 s on 4 vCPUs (AMD EPYC)"}, {"method": "r²SCAN", "program": "VASP 6.6.1", "values": {"formation energy": -0.636}, "minus_measured": {"formation energy": -0.084}, "volume_above_measured_percent": 2.2}, {"method": "r²SCAN+D3", "program": "our DFT code", "values": {"formation energy": -0.646}, "minus_measured": {"formation energy": -0.094}, "volume_above_measured_percent": 1.1, "vCPU_hours": 0.14, "longest_run": "Our DFT code, r²SCAN+D3 relaxation (20 atoms, 180 k-points, 5 steps): 13 s on 16 vCPUs (Intel Xeon)"}, {"method": "r²SCAN+D4", "program": "our DFT code", "values": {"formation energy": -0.647}, "minus_measured": {"formation energy": -0.095}, "volume_above_measured_percent": 1.3, "vCPU_hours": 0.13, "longest_run": "Our DFT code, r²SCAN+D4 single point (20 atoms, 48 k-points, spin-polarised): 10 s on 4 vCPUs (AMD EPYC)"}, {"method": "r²SCAN+rVV10", "program": "our DFT code", "values": {"formation energy": -0.645}, "minus_measured": {"formation energy": -0.093}, "volume_above_measured_percent": 1.7, "vCPU_hours": 0.14, "longest_run": "Our DFT code, r²SCAN+rVV10 single point (20 atoms, 48 k-points, spin-polarised): 10 s on 4 vCPUs (AMD EPYC)"}, {"method": "r²SCAN-L", "program": "VASP 6.6.1", "notes": ["In our tests this functional took one or more elements, which it isn't run on, to energies that seem too low by over 0.1 eV per atom. A compound could do the same."], "values": {"formation energy": -0.601}, "minus_measured": {"formation energy": -0.049}, "volume_above_measured_percent": 2.1}, {"method": "SCAN", "program": "VASP 6.6.1", "values": {"formation energy": -0.605}, "minus_measured": {"formation energy": -0.053}, "volume_above_measured_percent": 1.1}], "hybrid functionals": [{"method": "B3LYP", "program": "our DFT code", "values": {"formation energy": -0.574}, "minus_measured": {"formation energy": -0.022}, "volume_above_measured_percent": 3.3, "vCPU_hours": 1.3, "longest_run": "Our DFT code, B3LYP relaxation (20 atoms, 54 k-points, 5 steps): 4.3 min on 16 vCPUs (Intel Xeon)"}, {"method": "HSE06", "program": "our DFT code", "values": {"formation energy": -0.617}, "minus_measured": {"formation energy": -0.065}, "volume_above_measured_percent": 1.1, "vCPU_hours": 0.8, "longest_run": "Our DFT code, HSE06 relaxation (20 atoms, 54 k-points, 6 steps): 2.5 min on 16 vCPUs (AMD EPYC)"}, {"method": "HSE06+D3", "program": "our DFT code", "values": {"formation energy": -0.679}, "minus_measured": {"formation energy": -0.127}, "volume_above_measured_percent": -1.8, "vCPU_hours": 0.92, "longest_run": "Our DFT code, HSE06+D3 relaxation (20 atoms, 54 k-points, 8 steps): 3.0 min on 16 vCPUs (AMD EPYC)"}, {"method": "HSEsol", "program": "our DFT code", "values": {"formation energy": -0.633}, "minus_measured": {"formation energy": -0.081}, "volume_above_measured_percent": -0.2, "vCPU_hours": 1.2, "longest_run": "Our DFT code, HSEsol relaxation (20 atoms, 54 k-points, 6 steps): 4.0 min on 16 vCPUs (Intel Xeon)"}, {"method": "PBE0", "program": "our DFT code", "values": {"formation energy": -0.621}, "minus_measured": {"formation energy": -0.069}, "volume_above_measured_percent": 1.1, "vCPU_hours": 1.7, "longest_run": "Our DFT code, PBE0 relaxation (20 atoms, 54 k-points, 7 steps): 5.7 min on 16 vCPUs (Intel Xeon)"}, {"method": "r²SCAN0", "program": "our DFT code", "values": {"formation energy": -0.666}, "minus_measured": {"formation energy": -0.114}, "volume_above_measured_percent": 1.4, "vCPU_hours": 1.6, "longest_run": "Our DFT code, r²SCAN0 relaxation (20 atoms, 54 k-points, 6 steps): 5.2 min on 16 vCPUs (Intel Xeon)"}, {"method": "r²SCANh", "program": "our DFT code", "values": {"formation energy": -0.644}, "minus_measured": {"formation energy": -0.092}, "volume_above_measured_percent": 1.9, "vCPU_hours": 1.3, "longest_run": "Our DFT code, r²SCANh relaxation (20 atoms, 54 k-points, 6 steps): 4.3 min on 16 vCPUs (AMD EPYC)"}], "the RPA": [{"method": "RPA", "program": "VASP 6.6.1", "structure_from": "r²SCAN", "uncertainty_of_the_calculation": {"formation energy": 0.09}, "notes": ["The RPA's orbitals, r²SCAN's and not PBEsol's, were chosen here partly because they matched measured energies and volumes slightly better, in tests that may have included this crystal."], "values": {"formation energy": -0.6}, "minus_measured": {"formation energy": -0.05}, "notes_on_the_results": {"notes": ["Pr to Sm are taken as trivalent, with the 4f shell frozen, and the error has a rough allowance for their atomic datasets. In our tests the RPA missed six of their compounds' measured formation enthalpies by 0.04 to 0.22 eV per atom, and r²SCAN by 0.05 to 0.14, and the two bound PrO₂, in which Pr isn't trivalent, 0.7 and 0.5 too weakly."]}}]}, "without_a_value": [{"methods": ["HSE06 in VASP"], "why": "Our set-up doesn't run it."}, {"methods": ["r²SCAN in ABINIT"], "why": "Our set-up doesn't run it."}, {"methods": ["OFR2 in VASP"], "why": "Our set-up doesn't run it."}, {"methods": ["AFQMC on cohesion, on r²SCAN in our DFT code"], "why": "Our set-up doesn't run it: AFQMC isn't set up for Nd, for want of an atomic dataset with which its Hartree–Fock and RPA parts are known to be sound."}, {"methods": ["diffusion Monte Carlo on cohesion, on r²SCAN in our DFT code"], "why": "Our set-up doesn't run it: This tool has no energy for a free atom of Nd."}]}